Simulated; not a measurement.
{"formula": "MgTa2O6", "space_group": "P4_2/mnm", "property": "permittivity and refractive index", "units": {}, "notes": ["A static permittivity can change greatly with temperature where a phonon is soft.", "An index that is measured with visible or near-infrared light lies above its long-wavelength limit, and the more so the nearer the light is to the gap.", "The starting structure is a measured one from the Crystallography Open Database, with 18 atoms in the primitive cell.", "A method without structure_from relaxed the crystal itself. Its time sums all of its runs on this crystal, with any search of magnetic orders. A method with structure_from starts from that ground state, whose runs its time leaves out, and so does one with relaxed_again_from, which then relaxes the crystal by its own method. Runs on elements and free atoms, which many crystals share, are mostly left out too. Machines differ, so like runs' times can differ severalfold. K-points are counted before symmetry."], "notes_on_several_methods": [{"methods": ["B3LYP", "HSE06", "HSE06+D3", "HSEsol", "PBE0", "r²SCAN0", "r²SCANh"], "note": "The force constants come from a coarser k-mesh than usual, and are corrected by the change that r²SCAN shows between the two."}, {"methods": ["B3LYP", "HSE06", "HSE06+D3", "HSEsol", "PBE0", "r²SCAN0", "r²SCANh"], "note": "Those differ slightly, which adds to the error of any difference between the runs, and can by itself fail a check."}], "caution": "Some of these results are doubtful; see the notes after them.", "measured": [{"quantity": "static permittivity", "value": 30.5, "conditions": "by microwave dielectric measurement, on a sintered ceramic", "source": "quoted by Cheng et al., Journal of Electroceramics, 2007"}, {"quantity": "refractive index along c", "value": 2.18, "conditions": "for light polarised along c, in white light, by focusing through a polarising microscope, on a single crystal", "source": "Higuchi et al., Journal of the Ceramic Society of Japan, 1993"}, {"quantity": "refractive index in the basal plane", "value": 2.07, "conditions": "for light polarised in the basal plane, in white light, by focusing through a polarising microscope, on a single crystal", "source": "Higuchi et al., Journal of the Ceramic Society of Japan, 1993"}], "calculated": {"the local density approximation": [{"method": "LDA", "program": "our DFT code", "structure_from": "LDA", "calculation": "the dielectric response", "qualified_as": {"refractive index along c": "of the electrons alone, at long wavelengths; not at the measured wavelength", "refractive index in the basal plane": "of the electrons alone, at long wavelengths; not at the measured wavelength"}, "caution": "Some of these results are doubtful; see the notes after them.", "values": {"static permittivity": 29.8, "refractive index along c": 2.34, "refractive index in the basal plane": 2.24}, "details": {"static permittivity": "a mean over directions, with 29.2 along a and 31.1 along c of the calculated P4_2/mnm cell"}, "minus_measured": {"static permittivity": -0.7}, "vCPU_hours": 0.12, "longest_run": "Our DFT code, LDA DFPT Γ-point phonons, permittivity and Born charges with their ground state (18 atoms, 75 k-points, 75-point k-mesh for the density and further k-points of its own for the field's response): 26 s on 16 vCPUs (AMD EPYC)"}], "GGAs": [{"method": "BLYP", "program": "our DFT code", "structure_from": "BLYP", "calculation": "the dielectric response", "qualified_as": {"refractive index along c": "of the electrons alone, at long wavelengths; not at the measured wavelength", "refractive index in the basal plane": "of the electrons alone, at long wavelengths; not at the measured wavelength"}, "caution": "Some of these results are doubtful; see the notes after them.", "values": {"static permittivity": 37.6, "refractive index along c": 2.32, "refractive index in the basal plane": 2.21}, "details": {"static permittivity": "a mean over directions, with 36.6 along a and 39.5 along c of the calculated P4_2/mnm cell"}, "minus_measured": {"static permittivity": 7.1}, "vCPU_hours": 0.19, "longest_run": "Our DFT code, BLYP DFPT Γ-point phonons, permittivity and Born charges with their ground state (18 atoms, 64 k-points, 64-point k-mesh for the density and further k-points of its own for the field's response): 43 s on 16 vCPUs (AMD EPYC)", "notes_on_the_results": {"notes": ["No mean frequency of the polar vibrations is given, since the lowest vibration came out imaginary.", "The lowest frequency is too near zero to tell whether the crystal would distort, since for such a vibration a real one under 20 cm⁻¹ can't be told from an imaginary one."]}}, {"method": "PBE", "program": "our DFT code", "structure_from": "PBE", "calculation": "the dielectric response", "qualified_as": {"refractive index along c": "of the electrons alone, at long wavelengths; not at the measured wavelength", "refractive index in the basal plane": "of the electrons alone, at long wavelengths; not at the measured wavelength"}, "caution": "Some of these results are doubtful; see the notes after them.", "values": {"static permittivity": 35.4, "refractive index along c": 2.32, "refractive index in the basal plane": 2.22}, "details": {"static permittivity": "a mean over directions, with 34.9 along a and 36.5 along c of the calculated P4_2/mnm cell"}, "minus_measured": {"static permittivity": 4.9}, "vCPU_hours": 0.44, "longest_run": "Our DFT code, PBE DFPT Γ-point phonons, permittivity and Born charges with their ground state (18 atoms, 64 k-points, 64-point k-mesh for the field's response in a reduced basis): 98 s on 16 vCPUs (Intel Xeon)", "notes_on_the_results": {"notes": ["The lowest frequency is too near zero to tell whether the crystal would distort, since for such a vibration a real one under 20 cm⁻¹ can't be told from an imaginary one."]}}, {"method": "PBEsol", "program": "our DFT code", "structure_from": "PBEsol", "calculation": "the dielectric response", "qualified_as": {"refractive index along c": "of the electrons alone, at long wavelengths; not at the measured wavelength", "refractive index in the basal plane": "of the electrons alone, at long wavelengths; not at the measured wavelength"}, "caution": "Some of these results are doubtful; see the notes after them.", "values": {"static permittivity": 32.0, "refractive index along c": 2.33, "refractive index in the basal plane": 2.23}, "details": {"static permittivity": "a mean over directions, with 31.5 along a and 32.9 along c of the calculated P4_2/mnm cell"}, "minus_measured": {"static permittivity": 1.5}, "vCPU_hours": 0.12, "longest_run": "Our DFT code, PBEsol DFPT Γ-point phonons, permittivity and Born charges with their ground state (18 atoms, 64 k-points, 64-point k-mesh for the density and further k-points of its own for the field's response): 28 s on 16 vCPUs (Intel Xeon)"}, {"method": "revPBE, of the electrons alone, at long wavelengths", "program": "our DFT code", "structure_from": "revPBE", "calculation": "the dielectric response", "qualified_as": {"refractive index along c": "not at the measured wavelength", "refractive index in the basal plane": "not at the measured wavelength"}, "caution": "Some of these results are doubtful; see the notes after them.", "values": {"refractive index along c": 2.31, "refractive index in the basal plane": 2.21}, "vCPU_hours": 0.084, "longest_run": "Our DFT code, revPBE DFPT Γ-point phonons, permittivity and Born charges with their ground state (18 atoms, 64 k-points, 64-point k-mesh for the density and further k-points of its own for the field's response): 19 s on 16 vCPUs (AMD EPYC)", "notes_on_the_results": {"notes": ["A vibration at Γ is imaginary, at 21i cm⁻¹, so in revPBE the crystal would distort, unless zero-point motion or heat holds it."]}}, {"method": "RPBE, of the electrons alone, at long wavelengths", "program": "our DFT code", "structure_from": "RPBE", "calculation": "the dielectric response", "qualified_as": {"refractive index along c": "not at the measured wavelength", "refractive index in the basal plane": "not at the measured wavelength"}, "caution": "Some of these results are doubtful; see the notes after them.", "values": {"refractive index along c": 2.31, "refractive index in the basal plane": 2.21}, "vCPU_hours": 0.13, "longest_run": "Our DFT code, RPBE DFPT Γ-point phonons, permittivity and Born charges with their ground state (18 atoms, 64 k-points, 64-point k-mesh for the density and further k-points of its own for the field's response): 29 s on 16 vCPUs (Intel Xeon)", "notes_on_the_results": {"notes": ["A vibration at Γ is imaginary, at 27i cm⁻¹, so in RPBE the crystal would distort, unless zero-point motion or heat holds it."]}}], "GGAs with dispersion forces": [{"method": "PBE+D3", "program": "our DFT code", "structure_from": "PBE+D3", "calculation": "the dielectric response", "qualified_as": {"refractive index along c": "of the electrons alone, at long wavelengths; not at the measured wavelength", "refractive index in the basal plane": "of the electrons alone, at long wavelengths; not at the measured wavelength"}, "values": {"static permittivity": 33.1, "refractive index along c": 2.32, "refractive index in the basal plane": 2.22}, "details": {"static permittivity": "a mean over directions, with 32.4 along a and 34.4 along c of the calculated P4_2/mnm cell"}, "minus_measured": {"static permittivity": 2.6}, "vCPU_hours": 0.39, "longest_run": "Our DFT code, PBE+D3 DFPT Γ-point phonons, permittivity and Born charges with their ground state (18 atoms, 75 k-points, 144-point k-mesh for the field's response in a reduced basis): 87 s on 16 vCPUs (Intel Xeon)"}, {"method": "revPBE+D3", "program": "our DFT code", "structure_from": "revPBE+D3", "calculation": "the dielectric response", "qualified_as": {"refractive index along c": "of the electrons alone, at long wavelengths; not at the measured wavelength", "refractive index in the basal plane": "of the electrons alone, at long wavelengths; not at the measured wavelength"}, "caution": "Some of these results are doubtful; see the notes after them.", "values": {"static permittivity": 33.3, "refractive index along c": 2.31, "refractive index in the basal plane": 2.21}, "details": {"static permittivity": "a mean over directions, with 32.7 along a and 34.5 along c of the calculated P4_2/mnm cell"}, "minus_measured": {"static permittivity": 2.8}, "vCPU_hours": 0.24, "longest_run": "Our DFT code, revPBE+D3 DFPT Γ-point phonons, permittivity and Born charges with their ground state (18 atoms, 75 k-points, 75-point k-mesh for the density and further k-points of its own for the field's response): 55 s on 16 vCPUs (Intel Xeon)"}], "meta-GGAs": [{"method": "r²SCAN", "program": "our DFT code", "structure_from": "r²SCAN", "calculation": "the dielectric response", "qualified_as": {"refractive index along c": "of the electrons alone, at long wavelengths; not at the measured wavelength", "refractive index in the basal plane": "of the electrons alone, at long wavelengths; not at the measured wavelength"}, "values": {"static permittivity": 31.3, "refractive index along c": 2.23, "refractive index in the basal plane": 2.13}, "details": {"static permittivity": "a mean over directions, with 30.9 along a and 32.2 along c of the calculated P4_2/mnm cell"}, "minus_measured": {"static permittivity": 0.8}, "vCPU_hours": 0.098, "longest_run": "Our DFT code, r²SCAN DFPT Γ-point phonons, permittivity and Born charges with their ground state (18 atoms, 75 k-points, further k-points of its own for the field's response): 22 s on 16 vCPUs (AMD EPYC)"}, {"method": "r²SCAN", "program": "VASP 6.6.1", "structure_from": "r²SCAN", "calculation": "the dielectric response", "qualified_as": {"refractive index along c": "of the electrons alone, at long wavelengths; not at the measured wavelength", "refractive index in the basal plane": "of the electrons alone, at long wavelengths; not at the measured wavelength"}, "notes": ["VASP calculated the response to a field from finite fields, and the vibrations at Γ from displacements in r²SCAN, for the crystal as our DFT code relaxed it."], "values": {"static permittivity": 29.3, "refractive index along c": 2.22, "refractive index in the basal plane": 2.12}, "details": {"static permittivity": "a mean over directions, with 28.8 along a and 30.1 along c of the calculated P4_2/mnm cell"}, "minus_measured": {"static permittivity": -1.2}}, {"method": "r²SCAN+D3", "program": "our DFT code", "structure_from": "r²SCAN+D3", "calculation": "the dielectric response", "qualified_as": {"refractive index along c": "of the electrons alone, at long wavelengths; not at the measured wavelength", "refractive index in the basal plane": "of the electrons alone, at long wavelengths; not at the measured wavelength"}, "caution": "Some of these results are doubtful; see the notes after them.", "values": {"static permittivity": 30.5, "refractive index along c": 2.23, "refractive index in the basal plane": 2.13}, "details": {"static permittivity": "a mean over directions, with 30 along a and 31.4 along c of the calculated P4_2/mnm cell"}, "minus_measured": {"static permittivity": 0.0}, "vCPU_hours": 0.19, "longest_run": "Our DFT code, r²SCAN+D3 DFPT Γ-point phonons, permittivity and Born charges with their ground state (18 atoms, 75 k-points, 75-point k-mesh for the density and further k-points of its own for the field's response): 42 s on 16 vCPUs (AMD EPYC)"}, {"method": "r²SCAN+D4", "program": "our DFT code", "structure_from": "r²SCAN+D4", "calculation": "the dielectric response", "values": {"static permittivity": 30.7}, "details": {"static permittivity": "a mean over directions, with 30.3 along a and 31.7 along c of the calculated P4_2/mnm cell"}, "minus_measured": {"static permittivity": 0.2}, "vCPU_hours": 0.31, "longest_run": "Our DFT code, r²SCAN+D4 finite-difference Γ-point phonons with their ground state (18 atoms, 75 k-points): 38 s on 16 vCPUs (AMD EPYC)", "time_is_shared_with": ["r²SCAN, of the electrons alone, at long wavelengths"]}, {"method": "r²SCAN+rVV10", "program": "our DFT code", "structure_from": "r²SCAN+rVV10", "calculation": "the dielectric response", "values": {"static permittivity": 30.3}, "details": {"static permittivity": "a mean over directions, with 29.8 along a and 31.2 along c of the calculated P4_2/mnm cell"}, "minus_measured": {"static permittivity": -0.2}, "vCPU_hours": 0.32, "longest_run": "Our DFT code, r²SCAN+rVV10 finite-difference Γ-point phonons with their ground state (18 atoms, 75 k-points): 39 s on 16 vCPUs (AMD EPYC)", "time_is_shared_with": ["r²SCAN, of the electrons alone, at long wavelengths"]}, {"method": "r²SCAN, of the electrons alone, at long wavelengths", "program": "our DFT code", "structure_from": "r²SCAN+rVV10", "calculation": "the dielectric response", "qualified_as": {"refractive index along c": "not at the measured wavelength", "refractive index in the basal plane": "not at the measured wavelength"}, "values": {"refractive index along c": 2.23, "refractive index in the basal plane": 2.13}, "vCPU_hours": 0.32, "longest_run": "Our DFT code, r²SCAN+rVV10 finite-difference Γ-point phonons with their ground state (18 atoms, 75 k-points): 39 s on 16 vCPUs (AMD EPYC)", "time_is_shared_with": ["r²SCAN+rVV10"]}, {"method": "r²SCAN, of the electrons alone, at long wavelengths", "program": "our DFT code", "structure_from": "r²SCAN+D4", "calculation": "the dielectric response", "qualified_as": {"refractive index along c": "not at the measured wavelength", "refractive index in the basal plane": "not at the measured wavelength"}, "values": {"refractive index along c": 2.23, "refractive index in the basal plane": 2.13}, "vCPU_hours": 0.31, "longest_run": "Our DFT code, r²SCAN+D4 finite-difference Γ-point phonons with their ground state (18 atoms, 75 k-points): 38 s on 16 vCPUs (AMD EPYC)", "time_is_shared_with": ["r²SCAN+D4"]}], "hybrid functionals": [{"method": "B3LYP", "program": "our DFT code", "structure_from": "B3LYP", "calculation": "the dielectric response", "qualified_as": {"refractive index along c": "of the electrons alone, at long wavelengths; not at the measured wavelength", "refractive index in the basal plane": "of the electrons alone, at long wavelengths; not at the measured wavelength"}, "caution": "Some of these results are doubtful; see the notes after them.", "values": {"static permittivity": 33.0, "refractive index along c": 2.16, "refractive index in the basal plane": 2.07}, "details": {"static permittivity": "a mean over directions, with 32.4 along a and 34 along c of the calculated P4_2/mnm cell"}, "minus_measured": {"static permittivity": 2.5}, "vCPU_hours": 3.1, "longest_run": "Our DFT code, B3LYP DFPT permittivity and Born charges with their ground state (18 atoms, 18 k-points): 5.5 min on 16 vCPUs (Intel Xeon)", "notes_on_the_results": {"notes": ["The lowest frequency is too near zero to tell whether the crystal would distort, since for such a vibration a real one under 20 cm⁻¹ can't be told from an imaginary one."]}}, {"method": "HSE06", "program": "our DFT code", "structure_from": "HSE06", "calculation": "the dielectric response", "qualified_as": {"refractive index along c": "of the electrons alone, at long wavelengths; not at the measured wavelength", "refractive index in the basal plane": "of the electrons alone, at long wavelengths; not at the measured wavelength"}, "caution": "Some of these results are doubtful; see the notes after them.", "values": {"static permittivity": 30.6, "refractive index along c": 2.15, "refractive index in the basal plane": 2.06}, "details": {"static permittivity": "a mean over directions, with 30.5 along a and 30.8 along c of the calculated P4_2/mnm cell"}, "minus_measured": {"static permittivity": 0.1}, "vCPU_hours": 1.7, "longest_run": "Our DFT code, HSE06 DFPT Γ-point phonons with their ground state (18 atoms, 18 k-points): 3.6 min on 16 vCPUs (Intel Xeon)"}, {"method": "HSE06+D3", "program": "our DFT code", "structure_from": "HSE06+D3", "calculation": "the dielectric response", "qualified_as": {"refractive index along c": "of the electrons alone, at long wavelengths; not at the measured wavelength", "refractive index in the basal plane": "of the electrons alone, at long wavelengths; not at the measured wavelength"}, "caution": "Some of these results are doubtful; see the notes after them.", "values": {"static permittivity": 28.4, "refractive index along c": 2.15, "refractive index in the basal plane": 2.06}, "details": {"static permittivity": "a mean over directions, with 28.3 along a and 28.7 along c of the calculated P4_2/mnm cell"}, "minus_measured": {"static permittivity": -2.1}, "vCPU_hours": 1.2, "longest_run": "Our DFT code, HSE06 DFPT permittivity and Born charges with their ground state (18 atoms, 18 k-points): 2.0 min on 16 vCPUs (AMD EPYC)"}, {"method": "HSEsol", "program": "our DFT code", "structure_from": "HSEsol", "calculation": "the dielectric response", "qualified_as": {"refractive index along c": "of the electrons alone, at long wavelengths; not at the measured wavelength", "refractive index in the basal plane": "of the electrons alone, at long wavelengths; not at the measured wavelength"}, "caution": "Some of these results are doubtful; see the notes after them.", "values": {"static permittivity": 28.7, "refractive index along c": 2.16, "refractive index in the basal plane": 2.07}, "details": {"static permittivity": "a mean over directions, with 28.6 along a and 28.9 along c of the calculated P4_2/mnm cell"}, "minus_measured": {"static permittivity": -1.8}, "vCPU_hours": 4.1, "longest_run": "Our DFT code, HSEsol DFPT Γ-point phonons with their ground state (18 atoms, 18 k-points): 11 min on 16 vCPUs (AMD EPYC)"}, {"method": "PBE0", "program": "our DFT code", "structure_from": "PBE0", "calculation": "the dielectric response", "qualified_as": {"refractive index along c": "of the electrons alone, at long wavelengths; not at the measured wavelength", "refractive index in the basal plane": "of the electrons alone, at long wavelengths; not at the measured wavelength"}, "caution": "Some of these results are doubtful; see the notes after them.", "values": {"static permittivity": 30.6, "refractive index along c": 2.14, "refractive index in the basal plane": 2.05}, "details": {"static permittivity": "a mean over directions, with 30.5 along a and 30.7 along c of the calculated P4_2/mnm cell"}, "minus_measured": {"static permittivity": 0.1}, "vCPU_hours": 2.1, "longest_run": "Our DFT code, PBE0 DFPT Γ-point phonons with their ground state (18 atoms, 18 k-points): 5.5 min on 16 vCPUs (AMD EPYC)"}, {"method": "r²SCAN0", "program": "our DFT code", "structure_from": "r²SCAN0", "calculation": "the dielectric response", "qualified_as": {"refractive index along c": "of the electrons alone, at long wavelengths; not at the measured wavelength", "refractive index in the basal plane": "of the electrons alone, at long wavelengths; not at the measured wavelength"}, "caution": "Some of these results are doubtful; see the notes after them.", "values": {"static permittivity": 28.5, "refractive index along c": 2.1, "refractive index in the basal plane": 2.01}, "details": {"static permittivity": "a mean over directions, with 28.4 along a and 28.8 along c of the calculated P4_2/mnm cell"}, "minus_measured": {"static permittivity": -2.0}, "vCPU_hours": 3.4, "longest_run": "Our DFT code, r²SCAN0 DFPT Γ-point phonons with their ground state (18 atoms, 18 k-points): 9.9 min on 16 vCPUs (Intel Xeon)"}, {"method": "r²SCANh", "program": "our DFT code", "structure_from": "r²SCANh", "calculation": "the dielectric response", "qualified_as": {"refractive index along c": "of the electrons alone, at long wavelengths; not at the measured wavelength", "refractive index in the basal plane": "of the electrons alone, at long wavelengths; not at the measured wavelength"}, "caution": "Some of these results are doubtful; see the notes after them.", "values": {"static permittivity": 30.3, "refractive index along c": 2.17, "refractive index in the basal plane": 2.08}, "details": {"static permittivity": "a mean over directions, with 30 along a and 30.9 along c of the calculated P4_2/mnm cell"}, "minus_measured": {"static permittivity": -0.2}, "vCPU_hours": 2.1, "longest_run": "Our DFT code, r²SCANh DFPT Γ-point phonons with their ground state (18 atoms, 18 k-points): 5.4 min on 16 vCPUs (AMD EPYC)"}]}, "notes_on_the_results": {"notes_on_several_methods": [{"methods": ["LDA", "BLYP", "PBEsol", "revPBE+D3", "r²SCAN in our DFT code, on the structure from r²SCAN", "r²SCAN+D3"], "note": "The k-mesh may be coarse for the vibrations. It wasn't refined further, since a small error in their forces would change the static permittivity by under 4%."}, {"methods": ["B3LYP", "HSE06", "HSE06+D3", "HSEsol", "PBE0", "r²SCAN0", "r²SCANh"], "note": "The field's k-mesh was a little too coarse. So the response is corrected by two thirds of the change that r²SCAN shows from that mesh to a converged one, since HSE06's electronic permittivity changed by about that share in our tests."}]}}